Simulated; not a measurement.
{"formula": "BiSBr", "space_group": "Pnma", "property": "formation and cohesive energy", "units": {"formation energy": "eV per atom", "cohesive energy": "eV per atom"}, "notes": ["A measured enthalpy of formation is usually for about 298 K, and from the elements in their standard states. It includes zero-point motion and the heat that the compound and its elements take up from 0 K, which a calculated formation energy leaves out.", "The starting structure is a calculated one from the Materials Project, with 12 atoms in the primitive cell.", "A method without structure_from relaxed the crystal itself. Its time sums all of its runs on this crystal, with any search of magnetic orders. A method with structure_from starts from that ground state, whose runs its time leaves out, and so does one with relaxed_again_from, which then relaxes the crystal by its own method. Runs on elements and free atoms, which many crystals share, are mostly left out too. Machines differ, so like runs' times can differ severalfold. K-points are counted before symmetry."], "caution": "Some of these results are doubtful; see the notes after them.", "measured": [{"quantity": "enthalpy of formation", "value": -0.581, "conditions": "give or take 0.02, at 298 K, from decomposition pressures, taken here to be of the form with space group Pnma", "source": "Oppermann and Petasch, Zeitschrift für Naturforschung, 2003", "remark": "Measured enthalpies take bromine as liquid, and the calculation as solid."}, {"quantity": "cohesive energy", "value": 2.64, "conditions": "as an enthalpy, which we made from the first enthalpy of formation above and the elements' measured enthalpies of atomisation at 298 K", "source": "for the elements, Li, A Compendium of Geochemistry, 2000, Table I-2, mostly from the NBS tables of 1982; Cox et al., CODATA Key Values for Thermodynamics, 1989", "remark": "Vibrations, and the free atoms' spin–orbit coupling, usually put such a value below the cohesive energy that is calculated without them, most of all with light or with heavy elements."}], "calculated": {"the local density approximation": [{"method": "LDA", "program": "our DFT code", "notes": ["Its PAW files were made for PBE, and in tests two programs' LDA formation energies typically differed by 0.01 eV per atom, and by 0.02 in oxides."], "values": {"formation energy": -0.569}, "minus_measured": {"formation energy": 0.012}, "vCPU_hours": 0.16, "longest_run": "Our DFT code, LDA relaxation (12 atoms, 36 k-points, 12 steps): 68 s on 4 vCPUs (Intel Xeon)"}], "GGAs": [{"method": "BLYP", "program": "our DFT code", "caution": "Some of these results are doubtful; see the notes after them.", "values": {"formation energy": -0.543}, "minus_measured": {"formation energy": 0.038}, "vCPU_hours": 0.34, "longest_run": "Our DFT code, BLYP relaxation, unconverged (12 atoms, 36 k-points, 30 steps): 3.5 min on 4 vCPUs (Intel Xeon)"}, {"method": "PBE", "program": "VASP 6.6.1", "caution": "Some of these results are doubtful; see the notes after them.", "values": {"formation energy": -0.548}, "minus_measured": {"formation energy": 0.033}}, {"method": "PBE", "program": "our DFT code", "caution": "Some of these results are doubtful; see the notes after them.", "values": {"formation energy": -0.554}, "minus_measured": {"formation energy": 0.027}, "vCPU_hours": 0.25, "longest_run": "Our DFT code, PBE relaxation (12 atoms, 36 k-points, 23 steps): 2.1 min on 4 vCPUs (Intel Xeon)"}, {"method": "PBEsol", "program": "our DFT code", "values": {"formation energy": -0.565}, "minus_measured": {"formation energy": 0.016}, "vCPU_hours": 0.16, "longest_run": "Our DFT code, PBEsol relaxation (12 atoms, 36 k-points, 12 steps): 64 s on 4 vCPUs (Intel Xeon)"}, {"method": "PBEsol", "program": "VASP 6.6.1", "values": {"formation energy": -0.558}, "minus_measured": {"formation energy": 0.023}}, {"method": "revPBE", "program": "our DFT code", "caution": "Some of these results are doubtful; see the notes after them.", "values": {"formation energy": -0.533}, "minus_measured": {"formation energy": 0.048}, "vCPU_hours": 0.34, "longest_run": "Our DFT code, revPBE relaxation, unconverged (12 atoms, 36 k-points, 30 steps): 3.4 min on 4 vCPUs (Intel Xeon)"}, {"method": "RPBE", "program": "our DFT code", "caution": "Some of these results are doubtful; see the notes after them.", "values": {"formation energy": -0.538}, "minus_measured": {"formation energy": 0.043}, "vCPU_hours": 0.43, "longest_run": "Our DFT code, RPBE relaxation (12 atoms, 36 k-points, 29 steps): 3.7 min on 4 vCPUs (Intel Xeon)"}], "GGAs with dispersion forces": [{"method": "BEEF-vdW", "program": "VASP 6.6.1", "values": {"formation energy": -0.578}, "minus_measured": {"formation energy": 0.003}}, {"method": "optB86b-vdW", "program": "VASP 6.6.1", "values": {"formation energy": -0.594}, "minus_measured": {"formation energy": -0.013}}, {"method": "optB88-vdW", "program": "VASP 6.6.1", "values": {"formation energy": -0.603}, "minus_measured": {"formation energy": -0.022}}, {"method": "PBE+D3", "program": "our DFT code", "values": {"formation energy": -0.597}, "minus_measured": {"formation energy": -0.016}, "vCPU_hours": 0.16, "longest_run": "Our DFT code, PBE+D3 relaxation (12 atoms, 36 k-points, 12 steps): 67 s on 4 vCPUs (Intel Xeon)"}, {"method": "rev-vdW-DF2", "program": "VASP 6.6.1", "values": {"formation energy": -0.591}, "minus_measured": {"formation energy": -0.01}}, {"method": "revPBE+D3", "program": "our DFT code", "values": {"formation energy": -0.629}, "minus_measured": {"formation energy": -0.048}, "vCPU_hours": 0.15, "longest_run": "Our DFT code, revPBE+D3 relaxation (12 atoms, 36 k-points, 9 steps): 49 s on 4 vCPUs (Intel Xeon)"}, {"method": "rVV10", "program": "VASP 6.6.1", "values": {"formation energy": -0.584}, "minus_measured": {"formation energy": -0.003}}, {"method": "vdW-DF-cx", "program": "VASP 6.6.1", "values": {"formation energy": -0.591}, "minus_measured": {"formation energy": -0.01}}, {"method": "vdW-DF2", "program": "VASP 6.6.1", "values": {"formation energy": -0.593}, "minus_measured": {"formation energy": -0.012}}, {"method": "vdW-DF3-opt2", "program": "VASP 6.6.1", "values": {"formation energy": -0.592}, "minus_measured": {"formation energy": -0.011}}], "meta-GGAs": [{"method": "LAK", "program": "VASP 6.6.1", "values": {"formation energy": -0.613}, "minus_measured": {"formation energy": -0.032}}, {"method": "MS2", "program": "VASP 6.6.1", "values": {"formation energy": -0.559}, "minus_measured": {"formation energy": 0.022}}, {"method": "OFR2", "program": "VASP 6.6.1", "notes": ["In our tests this functional took one or more elements, which it isn't run on, to energies that seem too low by over 0.1 eV per atom. A compound could do the same."], "values": {"formation energy": -0.599}, "minus_measured": {"formation energy": -0.018}}, {"method": "revTPSS", "program": "VASP 6.6.1", "notes": ["In our tests this functional took one or more elements, which it isn't run on, to energies that seem too low by over 0.1 eV per atom. A compound could do the same."], "values": {"formation energy": -0.601}, "minus_measured": {"formation energy": -0.02}}, {"method": "r²SCAN", "program": "our DFT code", "values": {"formation energy": -0.639, "cohesive energy": 2.83}, "minus_measured": {"formation energy": -0.058, "cohesive energy": 0.19}, "vCPU_hours": 0.25, "longest_run": "Our DFT code, r²SCAN relaxation (12 atoms, 36 k-points, 8 steps): 72 s on 4 vCPUs (Intel Xeon)"}, {"method": "r²SCAN", "program": "VASP 6.6.1", "values": {"formation energy": -0.639, "cohesive energy": 2.81}, "minus_measured": {"formation energy": -0.058, "cohesive energy": 0.17}}, {"method": "r²SCAN", "program": "ABINIT 10.8.3", "values": {"formation energy": -0.642}, "minus_measured": {"formation energy": -0.061}}, {"method": "r²SCAN+D3", "program": "our DFT code", "values": {"formation energy": -0.654}, "minus_measured": {"formation energy": -0.073}, "vCPU_hours": 0.21, "longest_run": "Our DFT code, r²SCAN+D3 relaxation (12 atoms, 36 k-points, 8 steps): 67 s on 4 vCPUs (Intel Xeon)"}, {"method": "r²SCAN+D4", "program": "our DFT code", "values": {"formation energy": -0.653}, "minus_measured": {"formation energy": -0.072}, "vCPU_hours": 0.24, "longest_run": "Our DFT code, r²SCAN+D4 relaxation (12 atoms, 36 k-points, 10 steps): 86 s on 4 vCPUs (Intel Xeon)"}, {"method": "r²SCAN+rVV10", "program": "our DFT code", "values": {"formation energy": -0.655, "cohesive energy": 3.02}, "minus_measured": {"formation energy": -0.074, "cohesive energy": 0.38}, "vCPU_hours": 0.4, "longest_run": "Our DFT code, r²SCAN+rVV10 single point (12 atoms, 36 k-points, spin-polarised): 54 s on 4 vCPUs (Intel Xeon)"}, {"method": "r²SCAN-L", "program": "VASP 6.6.1", "notes": ["In our tests this functional took one or more elements, which it isn't run on, to energies that seem too low by over 0.1 eV per atom. A compound could do the same."], "values": {"formation energy": -0.652}, "minus_measured": {"formation energy": -0.071}}, {"method": "SCAN", "program": "VASP 6.6.1", "values": {"formation energy": -0.52}, "minus_measured": {"formation energy": 0.061}}, {"method": "r²SCAN+rVV10, corrected for spin–orbit coupling", "program": "our DFT code", "structure_from": "r²SCAN+rVV10", "spin_orbit_shift_from": {"formation energy": "r²SCAN+rVV10+SOC in our DFT code"}, "values": {"formation energy": -0.551}, "minus_measured": {"formation energy": 0.03}, "vCPU_hours": 1.2, "longest_run": "Our DFT code, r²SCAN+rVV10+SOC single point with band energies (12 atoms, 20 k-points, with a search for the band edges over many further k-points): 4.3 min on 16 vCPUs (AMD EPYC)"}, {"method": "r²SCAN, corrected for spin–orbit coupling", "program": "our DFT code", "structure_from": "r²SCAN", "spin_orbit_shift_from": {"formation energy": "r²SCAN+SOC in our DFT code"}, "values": {"formation energy": -0.533}, "minus_measured": {"formation energy": 0.048}, "vCPU_hours": 1.3, "longest_run": "Our DFT code, r²SCAN+SOC single point with band energies (12 atoms, 16 k-points, with a search for the band edges over many further k-points): 4.3 min on 16 vCPUs (AMD EPYC)"}], "hybrid functionals": [{"method": "B3LYP", "program": "our DFT code", "caution": "Some of these results are doubtful; see the notes after them.", "values": {"formation energy": -0.568}, "minus_measured": {"formation energy": 0.013}, "vCPU_hours": 7.0, "longest_run": "Our DFT code, B3LYP relaxation (12 atoms, 20 k-points, 27 steps): 22 min on 16 vCPUs (Intel Xeon)"}, {"method": "HSE06", "program": "our DFT code", "values": {"formation energy": -0.577}, "minus_measured": {"formation energy": 0.004}, "vCPU_hours": 2.5, "longest_run": "Our DFT code, HSE06 relaxation (12 atoms, 20 k-points, 13 steps): 5.8 min on 16 vCPUs (AMD EPYC)"}, {"method": "HSE06", "program": "VASP 6.6.1", "values": {"formation energy": -0.57}, "minus_measured": {"formation energy": 0.011}}, {"method": "HSE06+D3", "program": "our DFT code", "values": {"formation energy": -0.619}, "minus_measured": {"formation energy": -0.038}, "vCPU_hours": 1.9, "longest_run": "Our DFT code, HSE06+D3 relaxation (12 atoms, 20 k-points, 9 steps): 4.9 min on 16 vCPUs (AMD EPYC)"}, {"method": "HSEsol", "program": "our DFT code", "values": {"formation energy": -0.591}, "minus_measured": {"formation energy": -0.01}, "vCPU_hours": 1.7, "longest_run": "Our DFT code, HSEsol relaxation (12 atoms, 20 k-points, 9 steps): 4.7 min on 16 vCPUs (AMD EPYC)"}, {"method": "PBE0", "program": "our DFT code", "values": {"formation energy": -0.586}, "minus_measured": {"formation energy": -0.005}, "vCPU_hours": 2.9, "longest_run": "Our DFT code, PBE0 relaxation (12 atoms, 20 k-points, 12 steps): 7.4 min on 16 vCPUs (AMD EPYC)"}, {"method": "r²SCAN0", "program": "our DFT code", "values": {"formation energy": -0.627}, "minus_measured": {"formation energy": -0.046}, "vCPU_hours": 1.8, "longest_run": "Our DFT code, r²SCAN0 relaxation (12 atoms, 20 k-points, 6 steps): 3.1 min on 16 vCPUs (AMD EPYC)"}, {"method": "r²SCANh", "program": "our DFT code", "values": {"formation energy": -0.636}, "minus_measured": {"formation energy": -0.055}, "vCPU_hours": 1.0, "longest_run": "Our DFT code, r²SCANh relaxation (12 atoms, 20 k-points, 6 steps): 2.1 min on 16 vCPUs (AMD EPYC)"}, {"method": "HSE06, corrected for spin–orbit coupling", "program": "our DFT code", "structure_from": "HSE06", "spin_orbit_shift_from": {"formation energy": "r²SCAN+SOC in our DFT code"}, "values": {"formation energy": -0.471}, "minus_measured": {"formation energy": 0.11}, "vCPU_hours": 2.4, "longest_run": "Our DFT code, HSE06+SOC single point with band energies (12 atoms, 12 k-points, bands at 1 k-point): 5.6 min on 16 vCPUs (AMD EPYC)"}]}, "without_a_value": [{"methods": ["AM05 in VASP"], "why": "It ran, and gave no value of this that we count. Its report says: Elemental S couldn't be calculated in AM05, so there is no formation energy."}], "notes_on_the_results": {"notes_on_several_methods": [{"methods": ["BLYP", "PBE", "revPBE", "RPBE", "B3LYP"], "note": "Its relaxation moved far from the starting structure, so its bonding may differ from the real crystal's."}, {"methods": ["BLYP", "revPBE", "RPBE", "B3LYP"], "note": "Its layers, chains or molecules are all but unbound in this functional, so its volume probably depends on where the relaxation stopped."}]}}